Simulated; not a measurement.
{"formula": "RhSb3", "space_group": "Im-3", "property": "formation and cohesive energy", "units": {"formation energy": "eV per atom", "cohesive energy": "eV per atom"}, "notes": ["A measured enthalpy of formation is usually for about 298 K, and from the elements in their standard states. It includes zero-point motion and the heat that the compound and its elements take up from 0 K, which a calculated formation energy leaves out.", "The measured volume is a single paper's, mostly at room temperature, and other papers' can differ from it by 1 or 2%.", "The starting structure is a measured one from the Crystallography Open Database, with 16 atoms in the primitive cell.", "A method without structure_from relaxed the crystal itself. Its time sums all of its runs on this crystal, with any search of magnetic orders. A method with structure_from starts from that ground state, whose runs its time leaves out, and so does one with relaxed_again_from, which then relaxes the crystal by its own method. Runs on elements and free atoms, which many crystals share, are mostly left out too. Machines differ, so like runs' times can differ severalfold. K-points are counted before symmetry."], "measured": [{"quantity": "enthalpy of formation", "value": -0.35, "conditions": "give or take 0.022, by direct synthesis calorimetry, taken here to be of the form with space group Im-3", "source": "Meschel and Nash, Russian Journal of Physical Chemistry A, 2020"}, {"quantity": "cohesive energy", "value": 3.83, "conditions": "as an enthalpy, which we made from the first enthalpy of formation above and the elements' measured enthalpies of atomisation at 298 K", "source": "for the elements, Li, A Compendium of Geochemistry, 2000, Table I-2, mostly from the NBS tables of 1982", "remark": "Vibrations, and the free atoms' spin–orbit coupling, usually put such a value below the cohesive energy that is calculated without them, most of all with light or with heavy elements."}], "calculated": {"the local density approximation": [{"method": "LDA", "program": "our DFT code", "notes": ["Its PAW files were made for PBE, and in tests two programs' LDA formation energies typically differed by 0.01 eV per atom, and by 0.02 in oxides."], "values": {"formation energy": -0.411}, "minus_measured": {"formation energy": -0.061}, "volume_above_measured_percent": -1.5, "vCPU_hours": 0.35, "longest_run": "Our DFT code, LDA single point with band energies (16 atoms, 5×5×5 k-mesh, bands at 43 k-points): 59 s on 4 vCPUs (Intel Xeon)"}], "GGAs": [{"method": "AM05", "program": "VASP 6.6.1", "values": {"formation energy": -0.405}, "minus_measured": {"formation energy": -0.055}, "volume_above_measured_percent": 0.3}, {"method": "BLYP", "program": "our DFT code", "values": {"formation energy": -0.289}, "minus_measured": {"formation energy": 0.061}, "volume_above_measured_percent": 11.6, "vCPU_hours": 0.47, "longest_run": "Our DFT code, BLYP single point with band energies (16 atoms, 5×5×5 k-mesh, bands at 35 k-points): 54 s on 4 vCPUs (Intel Xeon)"}, {"method": "PBE", "program": "VASP 6.6.1", "values": {"formation energy": -0.376}, "minus_measured": {"formation energy": -0.026}, "volume_above_measured_percent": 4.8}, {"method": "PBE", "program": "our DFT code", "values": {"formation energy": -0.384}, "minus_measured": {"formation energy": -0.034}, "volume_above_measured_percent": 4.7, "vCPU_hours": 0.32, "longest_run": "Our DFT code, PBE single point with band energies (16 atoms, 5×5×5 k-mesh, bands at 133 k-points): 31 s on 16 vCPUs (Intel Xeon)"}, {"method": "PBEsol", "program": "our DFT code", "values": {"formation energy": -0.406}, "minus_measured": {"formation energy": -0.056}, "volume_above_measured_percent": 0.5, "vCPU_hours": 0.28, "longest_run": "Our DFT code, PBEsol single point with band energies (16 atoms, 5×5×5 k-mesh, bands at 35 k-points): 55 s on 4 vCPUs (Intel Xeon)"}, {"method": "PBEsol", "program": "VASP 6.6.1", "values": {"formation energy": -0.403}, "minus_measured": {"formation energy": -0.053}, "volume_above_measured_percent": 0.6}, {"method": "revPBE", "program": "our DFT code", "values": {"formation energy": -0.377}, "minus_measured": {"formation energy": -0.027}, "volume_above_measured_percent": 6.3, "vCPU_hours": 0.4, "longest_run": "Our DFT code, revPBE single point with band energies (16 atoms, 5×5×5 k-mesh, bands at 35 k-points): 41 s on 4 vCPUs (Intel Xeon)"}, {"method": "RPBE", "program": "our DFT code", "values": {"formation energy": -0.377}, "minus_measured": {"formation energy": -0.027}, "volume_above_measured_percent": 6.9, "vCPU_hours": 0.44, "longest_run": "Our DFT code, RPBE relaxation (16 atoms, 5×5×5 k-mesh, 6 steps): 39 s on 16 vCPUs (Intel Xeon)"}], "GGAs with dispersion forces": [{"method": "BEEF-vdW", "program": "VASP 6.6.1", "values": {"formation energy": -0.332}, "minus_measured": {"formation energy": 0.018}, "volume_above_measured_percent": 7.2}, {"method": "optB86b-vdW", "program": "VASP 6.6.1", "values": {"formation energy": -0.355}, "minus_measured": {"formation energy": -0.005}, "volume_above_measured_percent": 3.0}, {"method": "optB88-vdW", "program": "VASP 6.6.1", "values": {"formation energy": -0.341}, "minus_measured": {"formation energy": 0.009}, "volume_above_measured_percent": 5.2}, {"method": "PBE+D3", "program": "our DFT code", "values": {"formation energy": -0.381}, "minus_measured": {"formation energy": -0.031}, "volume_above_measured_percent": 1.1, "vCPU_hours": 0.24, "longest_run": "Our DFT code, PBE+D3 single point with band energies (16 atoms, 5×5×5 k-mesh, bands at 35 k-points): 27 s on 4 vCPUs (AMD EPYC)"}, {"method": "rev-vdW-DF2", "program": "VASP 6.6.1", "values": {"formation energy": -0.352}, "minus_measured": {"formation energy": -0.002}, "volume_above_measured_percent": 3.5}, {"method": "revPBE+D3", "program": "our DFT code", "values": {"formation energy": -0.365}, "minus_measured": {"formation energy": -0.015}, "volume_above_measured_percent": -0.5, "vCPU_hours": 0.34, "longest_run": "Our DFT code, revPBE+D3 single point (16 atoms, 256 k-points): 28 s on 4 vCPUs (Intel Xeon)"}, {"method": "rVV10", "program": "VASP 6.6.1", "values": {"formation energy": -0.312}, "minus_measured": {"formation energy": 0.038}, "volume_above_measured_percent": 8.3}, {"method": "vdW-DF-cx", "program": "VASP 6.6.1", "values": {"formation energy": -0.363}, "minus_measured": {"formation energy": -0.013}, "volume_above_measured_percent": 1.4}, {"method": "vdW-DF2", "program": "VASP 6.6.1", "values": {"formation energy": -0.24}, "minus_measured": {"formation energy": 0.11}, "volume_above_measured_percent": 16.3}, {"method": "vdW-DF3-opt2", "program": "VASP 6.6.1", "values": {"formation energy": -0.353}, "minus_measured": {"formation energy": -0.003}, "volume_above_measured_percent": 3.1}], "meta-GGAs": [{"method": "LAK", "program": "VASP 6.6.1", "values": {"formation energy": -0.404}, "minus_measured": {"formation energy": -0.054}, "volume_above_measured_percent": 8.9}, {"method": "OFR2", "program": "VASP 6.6.1", "notes": ["In our tests this functional took one or more elements, which it isn't run on, to energies that seem too low by over 0.1 eV per atom. A compound could do the same."], "values": {"formation energy": -0.421}, "minus_measured": {"formation energy": -0.071}, "volume_above_measured_percent": 0.6}, {"method": "revTPSS", "program": "VASP 6.6.1", "notes": ["In our tests this functional took one or more elements, which it isn't run on, to energies that seem too low by over 0.1 eV per atom. A compound could do the same."], "values": {"formation energy": -0.384}, "minus_measured": {"formation energy": -0.034}, "volume_above_measured_percent": 0.9}, {"method": "r²SCAN", "program": "our DFT code", "values": {"formation energy": -0.443, "cohesive energy": 3.71}, "minus_measured": {"formation energy": -0.093, "cohesive energy": -0.12}, "volume_above_measured_percent": 2.6, "vCPU_hours": 0.39, "longest_run": "Our DFT code, r²SCAN single point (16 atoms, 3×3×3 k-mesh, spin-polarised): 51 s on 4 vCPUs (Intel Xeon)"}, {"method": "r²SCAN", "program": "VASP 6.6.1", "values": {"formation energy": -0.439, "cohesive energy": 3.69}, "minus_measured": {"formation energy": -0.089, "cohesive energy": -0.14}, "volume_above_measured_percent": 2.7}, {"method": "r²SCAN", "program": "ABINIT 10.8.3", "values": {"formation energy": -0.443}, "minus_measured": {"formation energy": -0.093}, "volume_above_measured_percent": 2.7}, {"method": "r²SCAN+D3", "program": "our DFT code", "values": {"formation energy": -0.443}, "minus_measured": {"formation energy": -0.093}, "volume_above_measured_percent": 1.0, "vCPU_hours": 0.33, "longest_run": "Our DFT code, r²SCAN+D3 single point (16 atoms, 3×3×3 k-mesh, spin-polarised): 41 s on 4 vCPUs (Intel Xeon)"}, {"method": "r²SCAN+D4", "program": "our DFT code", "values": {"formation energy": -0.438}, "minus_measured": {"formation energy": -0.088}, "volume_above_measured_percent": 1.4, "vCPU_hours": 0.48, "longest_run": "Our DFT code, r²SCAN+D4 single point (16 atoms, 3×3×3 k-mesh, spin-polarised): 43 s on 4 vCPUs (Intel Xeon)"}, {"method": "r²SCAN+rVV10", "program": "our DFT code", "values": {"formation energy": -0.436, "cohesive energy": 3.99}, "minus_measured": {"formation energy": -0.086, "cohesive energy": 0.16}, "volume_above_measured_percent": 1.4, "vCPU_hours": 0.66, "longest_run": "Our DFT code, r²SCAN+rVV10 relaxation (16 atoms, 5×5×5 k-mesh, 5 steps): 42 s on 16 vCPUs (Intel Xeon)"}, {"method": "r²SCAN-L", "program": "VASP 6.6.1", "notes": ["In our tests this functional took one or more elements, which it isn't run on, to energies that seem too low by over 0.1 eV per atom. A compound could do the same."], "values": {"formation energy": -0.378}, "minus_measured": {"formation energy": -0.028}, "volume_above_measured_percent": 4.6}, {"method": "SCAN", "program": "VASP 6.6.1", "values": {"formation energy": -0.471}, "minus_measured": {"formation energy": -0.121}, "volume_above_measured_percent": 0.7}, {"method": "r²SCAN+rVV10, corrected for spin–orbit coupling", "program": "our DFT code", "structure_from": "r²SCAN+rVV10", "spin_orbit_shift_from": {"formation energy": "r²SCAN+rVV10+SOC in our DFT code"}, "values": {"formation energy": -0.431}, "minus_measured": {"formation energy": -0.081}, "vCPU_hours": 1.3, "longest_run": "Our DFT code, r²SCAN+rVV10+SOC single point with density of states (16 atoms, 4×4×4 k-mesh, 8×8×8 k-mesh for the density of states): 3.1 min on 16 vCPUs (Intel Xeon)"}, {"method": "r²SCAN, corrected for spin–orbit coupling", "program": "our DFT code", "structure_from": "r²SCAN", "spin_orbit_shift_from": {"formation energy": "r²SCAN+SOC in our DFT code"}, "values": {"formation energy": -0.438}, "minus_measured": {"formation energy": -0.088}, "vCPU_hours": 0.97, "longest_run": "Our DFT code, r²SCAN+SOC single point with density of states (16 atoms, 4×4×4 k-mesh, 8×8×8 k-mesh for the density of states): 2.7 min on 16 vCPUs (AMD EPYC)"}], "hybrid functionals": [{"method": "HSE06", "program": "our DFT code", "values": {"formation energy": -0.57}, "minus_measured": {"formation energy": -0.22}, "volume_above_measured_percent": 0.6, "vCPU_hours": 4.9, "longest_run": "Our DFT code, HSE06 single point with band energies (16 atoms, 32 k-points, bands at 2 k-points): 3.0 min on 16 vCPUs (Intel Xeon)"}, {"method": "HSE06", "program": "VASP 6.6.1", "values": {"formation energy": -0.55}, "minus_measured": {"formation energy": -0.2}, "volume_above_measured_percent": 1.0, "notes_on_the_results": {"notes": ["Its formation energy is from fcc Rh (space group Fm-3m, ferromagnetic in the lowest state that our search found in HSE06, unlike the real metal) and rhombohedral Sb (space group R-3m)."]}}, {"method": "HSE06+D3", "program": "our DFT code", "values": {"formation energy": -0.569}, "minus_measured": {"formation energy": -0.219}, "volume_above_measured_percent": -3.6, "vCPU_hours": 4.1, "longest_run": "Our DFT code, HSE06+D3 relaxation (16 atoms, 3×3×3 k-mesh, 6 steps): 2.8 min on 16 vCPUs (AMD EPYC)"}, {"method": "HSEsol", "program": "our DFT code", "values": {"formation energy": -0.584}, "minus_measured": {"formation energy": -0.234}, "volume_above_measured_percent": -1.7, "vCPU_hours": 4.1, "longest_run": "Our DFT code, HSEsol single point with band energies (16 atoms, 4×4×4 k-mesh, bands at 2 k-points): 3.9 min on 16 vCPUs (Intel Xeon)"}, {"method": "PBE0", "program": "our DFT code", "values": {"formation energy": -0.598}, "minus_measured": {"formation energy": -0.248}, "volume_above_measured_percent": 0.5, "vCPU_hours": 2.9, "longest_run": "Our DFT code, PBE0 single point (16 atoms, 3×3×3 k-mesh, spin-polarised): 3.2 min on 16 vCPUs (Intel Xeon)"}, {"method": "r²SCAN0", "program": "our DFT code", "values": {"formation energy": -0.638}, "minus_measured": {"formation energy": -0.288}, "volume_above_measured_percent": -0.4, "vCPU_hours": 3.1, "longest_run": "Our DFT code, r²SCAN0 single point (16 atoms, 3×3×3 k-mesh, spin-polarised): 4.1 min on 16 vCPUs (Intel Xeon)"}, {"method": "r²SCANh", "program": "our DFT code", "values": {"formation energy": -0.518}, "minus_measured": {"formation energy": -0.168}, "volume_above_measured_percent": 1.3, "vCPU_hours": 2.6, "longest_run": "Our DFT code, r²SCANh single point (16 atoms, 3×3×3 k-mesh, spin-polarised): 2.1 min on 16 vCPUs (Intel Xeon)"}, {"method": "HSE06, corrected for spin–orbit coupling", "program": "our DFT code", "structure_from": "HSE06", "spin_orbit_shift_from": {"formation energy": "r²SCAN+SOC in our DFT code"}, "values": {"formation energy": -0.565}, "minus_measured": {"formation energy": -0.215}, "vCPU_hours": 7.7, "longest_run": "Our DFT code, HSE06+SOC single point with band energies (16 atoms, 3×3×3 k-mesh, bands at 2 k-points): 6.4 min on 16 vCPUs (Intel Xeon)"}]}, "without_a_value": [{"methods": ["B3LYP in our DFT code"], "why": "It ran, and gave no value of this that we count. Its report says: Elemental Sb couldn't be calculated in B3LYP, so there is no formation energy."}]}